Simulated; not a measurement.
{"formula": "PdS", "space_group": "P4_2/m", "property": "cell", "units": {"volume": "Å³ per atom", "a": "Å", "c": "Å"}, "notes": ["The measured volume is a single paper's, mostly at room temperature, and other papers' can differ from it by 1 or 2%.", "A calculated cell leaves out zero-point and thermal expansion, unless its method names them.", "The starting structure is a measured one from the Crystallography Open Database, with 16 atoms in the primitive cell.", "A method without structure_from relaxed the crystal itself. Its time sums all of its runs on this crystal, with any search of magnetic orders. A method with structure_from starts from that ground state, whose runs its time leaves out, and so does one with relaxed_again_from, which then relaxes the crystal by its own method. Runs on elements and free atoms, which many crystals share, are mostly left out too. Machines differ, so like runs' times can differ severalfold. K-points are counted before symmetry."], "measured": [{"quantity": "volume", "value": 17.08, "conditions": "at an unlisted temperature", "source": "Brese et al., Acta Crystallographica C, 1985; COD 9013399"}, {"quantity": "a", "value": 6.429, "conditions": "at an unlisted temperature", "source": "Brese et al., Acta Crystallographica C, 1985; COD 9013399"}, {"quantity": "c", "value": 6.611, "conditions": "at an unlisted temperature", "source": "Brese et al., Acta Crystallographica C, 1985; COD 9013399"}], "calculated": {"learned potentials": [{"method": "MACE-MPA-0 (a learned potential that was trained on PBE), at its own relaxed structure and not DFT's", "program": "UPET 0.3.1; MACE 0.3.16; ASE 3.30", "calculation": "a look by learned potentials", "values": {"volume": 18.0}, "minus_measured": {"volume": 0.92}, "vCPU_hours": 0.45, "longest_run": "The learned potentials MACE-MPA-0, PET-MAD, PET-OMat and PET-OMATPES, relaxation in each (32 atoms): 1.9 min on 4 vCPUs (AMD EPYC)", "time_is_shared_with": ["PET-MAD", "PET-OMATPES", "PET-OMat"]}, {"method": "PET-MAD (a learned potential that was trained on r²SCAN), at its own relaxed structure and not DFT's", "program": "UPET 0.3.1; MACE 0.3.16; ASE 3.30", "calculation": "a look by learned potentials", "values": {"volume": 17.35}, "minus_measured": {"volume": 0.27}, "vCPU_hours": 0.45, "longest_run": "The learned potentials MACE-MPA-0, PET-MAD, PET-OMat and PET-OMATPES, relaxation in each (32 atoms): 1.9 min on 4 vCPUs (AMD EPYC)", "time_is_shared_with": ["PET-OMATPES", "PET-OMat", "MACE-MPA-0"]}, {"method": "PET-OMat (a learned potential that was trained on PBE), at its own relaxed structure and not DFT's", "program": "UPET 0.3.1; MACE 0.3.16; ASE 3.30", "calculation": "a look by learned potentials", "values": {"volume": 17.68}, "minus_measured": {"volume": 0.6}, "vCPU_hours": 0.45, "longest_run": "The learned potentials MACE-MPA-0, PET-MAD, PET-OMat and PET-OMATPES, relaxation in each (32 atoms): 1.9 min on 4 vCPUs (AMD EPYC)", "time_is_shared_with": ["PET-MAD", "PET-OMATPES", "MACE-MPA-0"]}, {"method": "PET-OMATPES (a learned potential that was trained on r²SCAN), at its own relaxed structure and not DFT's", "program": "UPET 0.3.1; MACE 0.3.16; ASE 3.30", "calculation": "a look by learned potentials", "values": {"volume": 17.38}, "minus_measured": {"volume": 0.3}, "vCPU_hours": 0.45, "longest_run": "The learned potentials MACE-MPA-0, PET-MAD, PET-OMat and PET-OMATPES, relaxation in each (32 atoms): 1.9 min on 4 vCPUs (AMD EPYC)", "time_is_shared_with": ["PET-MAD", "PET-OMat", "MACE-MPA-0"]}], "the local density approximation": [{"method": "LDA", "program": "our DFT code", "values": {"volume": 16.46, "a": 6.35, "c": 6.531}, "minus_measured": {"volume": -0.62, "a": -0.079, "c": -0.08}, "volume_above_measured_percent": -3.6, "vCPU_hours": 0.23, "longest_run": "Our DFT code, LDA single point with band energies (16 atoms, 180 k-points, bands at 411 k-points): 18 s on 16 vCPUs (Intel Xeon)"}], "GGAs": [{"method": "AM05", "program": "VASP 6.6.1", "values": {"volume": 16.85, "a": 6.404, "c": 6.575}, "minus_measured": {"volume": -0.23, "a": -0.025, "c": -0.036}, "volume_above_measured_percent": -1.3}, {"method": "BLYP", "program": "our DFT code", "values": {"volume": 18.89, "a": 6.665, "c": 6.804}, "minus_measured": {"volume": 1.81, "a": 0.236, "c": 0.193}, "volume_above_measured_percent": 10.6, "vCPU_hours": 0.28, "longest_run": "Our DFT code, BLYP single point with band energies (16 atoms, 144 k-points, bands at 361 k-points): 22 s on 16 vCPUs (Intel Xeon)"}, {"method": "PBE", "program": "VASP 6.6.1", "values": {"volume": 17.69, "a": 6.514, "c": 6.67}, "minus_measured": {"volume": 0.61, "a": 0.085, "c": 0.059}, "volume_above_measured_percent": 3.6}, {"method": "PBE", "program": "our DFT code", "values": {"volume": 17.67, "a": 6.511, "c": 6.67}, "minus_measured": {"volume": 0.59, "a": 0.082, "c": 0.059}, "volume_above_measured_percent": 3.5, "vCPU_hours": 0.27, "longest_run": "Our DFT code, PBE single point with band energies (16 atoms, 144 k-points, bands at 393 k-points): 23 s on 16 vCPUs (Intel Xeon)"}, {"method": "PBEsol", "program": "our DFT code", "values": {"volume": 16.86, "a": 6.403, "c": 6.579}, "minus_measured": {"volume": -0.22, "a": -0.026, "c": -0.032}, "volume_above_measured_percent": -1.3, "vCPU_hours": 0.34, "longest_run": "Our DFT code, PBEsol single point with band energies (16 atoms, 180 k-points, bands at 411 k-points): 33 s on 16 vCPUs (AMD EPYC)"}, {"method": "PBEsol", "program": "VASP 6.6.1", "values": {"volume": 16.87, "a": 6.404, "c": 6.581}, "minus_measured": {"volume": -0.21, "a": -0.025, "c": -0.03}, "volume_above_measured_percent": -1.2}, {"method": "revPBE", "program": "our DFT code", "values": {"volume": 18.03, "a": 6.558, "c": 6.708}, "minus_measured": {"volume": 0.95, "a": 0.129, "c": 0.097}, "volume_above_measured_percent": 5.6, "vCPU_hours": 0.24, "longest_run": "Our DFT code, revPBE single point with band energies (16 atoms, 144 k-points, bands at 364 k-points): 22 s on 16 vCPUs (Intel Xeon)"}, {"method": "RPBE", "program": "our DFT code", "values": {"volume": 18.18, "a": 6.577, "c": 6.724}, "minus_measured": {"volume": 1.1, "a": 0.148, "c": 0.113}, "volume_above_measured_percent": 6.5, "vCPU_hours": 0.26, "longest_run": "Our DFT code, RPBE single point with band energies (16 atoms, 144 k-points, bands at 364 k-points): 22 s on 16 vCPUs (Intel Xeon)"}], "GGAs with dispersion forces": [{"method": "BEEF-vdW", "program": "VASP 6.6.1", "values": {"volume": 18.12, "a": 6.572, "c": 6.713}, "minus_measured": {"volume": 1.04, "a": 0.143, "c": 0.102}, "volume_above_measured_percent": 6.1}, {"method": "optB86b-vdW", "program": "VASP 6.6.1", "values": {"volume": 17.35, "a": 6.466, "c": 6.638}, "minus_measured": {"volume": 0.27, "a": 0.037, "c": 0.027}, "volume_above_measured_percent": 1.6}, {"method": "optB88-vdW", "program": "VASP 6.6.1", "values": {"volume": 17.75, "a": 6.519, "c": 6.682}, "minus_measured": {"volume": 0.67, "a": 0.09, "c": 0.071}, "volume_above_measured_percent": 3.9}, {"method": "PBE+D3", "program": "our DFT code", "values": {"volume": 17.05, "a": 6.428, "c": 6.603}, "minus_measured": {"volume": -0.03, "a": -0.001, "c": -0.008}, "volume_above_measured_percent": -0.2, "vCPU_hours": 0.28, "longest_run": "Our DFT code, PBE+D3 single point with band energies (16 atoms, 180 k-points, bands at 411 k-points): 27 s on 16 vCPUs (Intel Xeon)"}, {"method": "rev-vdW-DF2", "program": "VASP 6.6.1", "values": {"volume": 17.4, "a": 6.473, "c": 6.644}, "minus_measured": {"volume": 0.32, "a": 0.044, "c": 0.033}, "volume_above_measured_percent": 1.9}, {"method": "revPBE+D3", "program": "our DFT code", "values": {"volume": 16.79, "a": 6.392, "c": 6.576}, "minus_measured": {"volume": -0.29, "a": -0.037, "c": -0.035}, "volume_above_measured_percent": -1.7, "vCPU_hours": 0.27, "longest_run": "Our DFT code, revPBE+D3 single point with band energies (16 atoms, 180 k-points, bands at 411 k-points): 26 s on 16 vCPUs (Intel Xeon)"}, {"method": "rVV10", "program": "VASP 6.6.1", "values": {"volume": 18.15, "a": 6.57, "c": 6.726}, "minus_measured": {"volume": 1.07, "a": 0.141, "c": 0.115}, "volume_above_measured_percent": 6.3}, {"method": "vdW-DF-cx", "program": "VASP 6.6.1", "values": {"volume": 17.06, "a": 6.428, "c": 6.607}, "minus_measured": {"volume": -0.02, "a": -0.001, "c": -0.004}, "volume_above_measured_percent": -0.1}, {"method": "vdW-DF2", "program": "VASP 6.6.1", "values": {"volume": 19.54, "a": 6.74, "c": 6.881}, "minus_measured": {"volume": 2.46, "a": 0.311, "c": 0.27}, "volume_above_measured_percent": 14.4}, {"method": "vdW-DF3-opt2", "program": "VASP 6.6.1", "values": {"volume": 17.32, "a": 6.463, "c": 6.635}, "minus_measured": {"volume": 0.24, "a": 0.034, "c": 0.024}, "volume_above_measured_percent": 1.4}], "meta-GGAs": [{"method": "LAK", "program": "VASP 6.6.1", "values": {"volume": 18.52, "a": 6.62, "c": 6.761}, "minus_measured": {"volume": 1.44, "a": 0.191, "c": 0.15}, "volume_above_measured_percent": 8.4}, {"method": "MS2", "program": "VASP 6.6.1", "values": {"volume": 17.3, "a": 6.455, "c": 6.643}, "minus_measured": {"volume": 0.22, "a": 0.026, "c": 0.032}, "volume_above_measured_percent": 1.3}, {"method": "OFR2", "program": "VASP 6.6.1", "values": {"volume": 17.14, "a": 6.438, "c": 6.616}, "minus_measured": {"volume": 0.06, "a": 0.009, "c": 0.005}, "volume_above_measured_percent": 0.4}, {"method": "revTPSS", "program": "VASP 6.6.1", "values": {"volume": 17.21, "a": 6.442, "c": 6.635}, "minus_measured": {"volume": 0.13, "a": 0.013, "c": 0.024}, "volume_above_measured_percent": 0.8}, {"method": "r²SCAN", "program": "our DFT code", "values": {"volume": 17.38, "a": 6.474, "c": 6.636}, "minus_measured": {"volume": 0.3, "a": 0.045, "c": 0.025}, "volume_above_measured_percent": 1.8, "vCPU_hours": 0.12, "longest_run": "Our DFT code, r²SCAN single point with band energies (16 atoms, 96 k-points, bands at 87 k-points): 31 s on 4 vCPUs (Intel Xeon 6975P-C)"}, {"method": "r²SCAN", "program": "VASP 6.6.1", "values": {"volume": 17.39, "a": 6.478, "c": 6.631}, "minus_measured": {"volume": 0.31, "a": 0.049, "c": 0.02}, "volume_above_measured_percent": 1.8}, {"method": "r²SCAN", "program": "ABINIT 10.8.3", "values": {"volume": 17.47, "a": 6.489, "c": 6.637}, "minus_measured": {"volume": 0.39, "a": 0.06, "c": 0.026}, "volume_above_measured_percent": 2.3}, {"method": "r²SCAN+D3", "program": "our DFT code", "values": {"volume": 17.11, "a": 6.438, "c": 6.604}, "minus_measured": {"volume": 0.03, "a": 0.009, "c": -0.007}, "volume_above_measured_percent": 0.2, "vCPU_hours": 0.17, "longest_run": "Our DFT code, r²SCAN+D3 single point with band energies (16 atoms, 96 k-points, bands at 87 k-points): 14 s on 16 vCPUs (AMD EPYC)"}, {"method": "r²SCAN+D4", "program": "our DFT code", "values": {"volume": 17.5, "a": 6.508, "c": 6.61}, "minus_measured": {"volume": 0.42, "a": 0.079, "c": -0.001}, "volume_above_measured_percent": 2.5, "vCPU_hours": 0.13, "longest_run": "Our DFT code, r²SCAN+D4 single point (16 atoms, 128 k-points): 11 s on 4 vCPUs (AMD EPYC)"}, {"method": "r²SCAN+rVV10", "program": "our DFT code", "values": {"volume": 17.18, "a": 6.447, "c": 6.613}, "minus_measured": {"volume": 0.1, "a": 0.018, "c": 0.002}, "volume_above_measured_percent": 0.6, "vCPU_hours": 0.16, "longest_run": "Our DFT code, r²SCAN+rVV10 single point (16 atoms, 128 k-points): 13 s on 4 vCPUs (AMD EPYC)"}, {"method": "r²SCAN-L", "program": "VASP 6.6.1", "values": {"volume": 17.69, "a": 6.511, "c": 6.677}, "minus_measured": {"volume": 0.61, "a": 0.082, "c": 0.066}, "volume_above_measured_percent": 3.6}, {"method": "SCAN", "program": "VASP 6.6.1", "values": {"volume": 17.25, "a": 6.457, "c": 6.619}, "minus_measured": {"volume": 0.17, "a": 0.028, "c": 0.008}, "volume_above_measured_percent": 1.0}], "hybrid functionals": [{"method": "B3LYP", "program": "our DFT code", "values": {"volume": 18.24, "a": 6.583, "c": 6.735}, "minus_measured": {"volume": 1.16, "a": 0.154, "c": 0.124}, "volume_above_measured_percent": 6.8, "vCPU_hours": 1.9, "longest_run": "Our DFT code, B3LYP single point (16 atoms, 32 k-points, spin-polarised): 2.7 min on 16 vCPUs (AMD EPYC)"}, {"method": "HSE06", "program": "our DFT code", "values": {"volume": 17.22, "a": 6.452, "c": 6.618}, "minus_measured": {"volume": 0.14, "a": 0.023, "c": 0.007}, "volume_above_measured_percent": 0.8, "vCPU_hours": 2.3, "longest_run": "Our DFT code, HSE06 single point (16 atoms, 32 k-points, spin-polarised): 3.5 min on 16 vCPUs (Intel Xeon)"}, {"method": "HSE06", "program": "VASP 6.6.1", "values": {"volume": 17.17, "a": 6.444, "c": 6.617}, "minus_measured": {"volume": 0.09, "a": 0.015, "c": 0.006}, "volume_above_measured_percent": 0.6}, {"method": "HSE06+D3", "program": "our DFT code", "values": {"volume": 16.56, "a": 6.363, "c": 6.542}, "minus_measured": {"volume": -0.52, "a": -0.066, "c": -0.069}, "volume_above_measured_percent": -3.1, "vCPU_hours": 2.5, "longest_run": "Our DFT code, HSE06+D3 single point (16 atoms, 32 k-points, spin-polarised): 3.7 min on 16 vCPUs (Intel Xeon)"}, {"method": "HSEsol", "program": "our DFT code", "values": {"volume": 16.72, "a": 6.386, "c": 6.558}, "minus_measured": {"volume": -0.36, "a": -0.043, "c": -0.053}, "volume_above_measured_percent": -2.1, "vCPU_hours": 2.8, "longest_run": "Our DFT code, HSEsol relaxation (16 atoms, 32 k-points, 5 steps): 3.2 min on 16 vCPUs (AMD EPYC)"}, {"method": "PBE0", "program": "our DFT code", "values": {"volume": 17.22, "a": 6.452, "c": 6.618}, "minus_measured": {"volume": 0.14, "a": 0.023, "c": 0.007}, "volume_above_measured_percent": 0.8, "vCPU_hours": 1.8, "longest_run": "Our DFT code, PBE0 single point (16 atoms, 32 k-points): 83 s on 16 vCPUs (Intel Xeon)"}, {"method": "r²SCAN0", "program": "our DFT code", "values": {"volume": 17.1, "a": 6.437, "c": 6.604}, "minus_measured": {"volume": 0.02, "a": 0.008, "c": -0.007}, "volume_above_measured_percent": 0.1, "vCPU_hours": 1.9, "longest_run": "Our DFT code, r²SCAN0 single point (16 atoms, 32 k-points, spin-polarised): 2.9 min on 16 vCPUs (AMD EPYC)"}, {"method": "r²SCANh", "program": "our DFT code", "values": {"volume": 17.26, "a": 6.457, "c": 6.622}, "minus_measured": {"volume": 0.18, "a": 0.028, "c": 0.011}, "volume_above_measured_percent": 1.0, "vCPU_hours": 1.5, "longest_run": "Our DFT code, r²SCANh single point (16 atoms, 32 k-points, spin-polarised): 95 s on 16 vCPUs (AMD EPYC)"}]}}